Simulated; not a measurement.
{"formula": "ZrSiO4", "space_group": "I4_1/amd", "property": "cell", "units": {"volume": "Å³ per atom", "a": "Å", "c": "Å"}, "notes": ["The measured volume is a single paper's, mostly at room temperature, and other papers' can differ from it by 1 or 2%.", "A calculated cell leaves out zero-point and thermal expansion, unless its method names them.", "The starting structure is a measured one from the Crystallography Open Database, with 12 atoms in the primitive cell.", "A method without structure_from relaxed the crystal itself. Its time sums all of its runs on this crystal, with any search of magnetic orders. A method with structure_from starts from that ground state, whose runs its time leaves out, and so does one with relaxed_again_from, which then relaxes the crystal by its own method. Runs on elements and free atoms, which many crystals share, are mostly left out too. Machines differ, so like runs' times can differ severalfold. K-points are counted before symmetry."], "measured": [{"quantity": "volume", "value": 10.86, "conditions": "at an unlisted temperature", "source": "Kolesov et al., European Journal of Mineralogy, 2001; COD 9005518"}, {"quantity": "a", "value": 6.604, "conditions": "at an unlisted temperature", "source": "Kolesov et al., European Journal of Mineralogy, 2001; COD 9005518"}, {"quantity": "c", "value": 5.978, "conditions": "at an unlisted temperature", "source": "Kolesov et al., European Journal of Mineralogy, 2001; COD 9005518"}], "calculated": {"the local density approximation": [{"method": "LDA", "program": "our DFT code", "values": {"volume": 10.65, "a": 6.561, "c": 5.936}, "minus_measured": {"volume": -0.21, "a": -0.043, "c": -0.042}, "volume_above_measured_percent": -2.0, "vCPU_hours": 0.03, "longest_run": "Our DFT code, LDA single point (12 atoms, 72 k-points, spin-polarised): 8 s on 4 vCPUs (Intel Xeon)"}], "GGAs": [{"method": "BLYP", "program": "our DFT code", "values": {"volume": 11.44, "a": 6.724, "c": 6.07}, "minus_measured": {"volume": 0.58, "a": 0.12, "c": 0.092}, "volume_above_measured_percent": 5.3, "vCPU_hours": 0.063, "longest_run": "Our DFT code, BLYP relaxation (12 atoms, 4×4×4 k-mesh, 9 steps): 41 s on 4 vCPUs (Intel Xeon)"}, {"method": "PBE", "program": "VASP 6.6.1", "values": {"volume": 11.2, "a": 6.679, "c": 6.024}, "minus_measured": {"volume": 0.34, "a": 0.075, "c": 0.046}, "volume_above_measured_percent": 3.1}, {"method": "PBE", "program": "our DFT code", "values": {"volume": 11.19, "a": 6.678, "c": 6.024}, "minus_measured": {"volume": 0.33, "a": 0.074, "c": 0.046}, "volume_above_measured_percent": 3.0, "vCPU_hours": 0.029, "longest_run": "Our DFT code, PBE relaxation (12 atoms, 4×4×4 k-mesh, 8 steps): 7 s on 4 vCPUs (AMD EPYC)"}, {"method": "PBEsol", "program": "our DFT code", "values": {"volume": 10.9, "a": 6.616, "c": 5.977}, "minus_measured": {"volume": 0.04, "a": 0.012, "c": -0.001}, "volume_above_measured_percent": 0.4, "vCPU_hours": 0.026, "longest_run": "Our DFT code, PBEsol relaxation (12 atoms, 4×4×4 k-mesh, 6 steps): 7 s on 4 vCPUs (Intel Xeon)"}, {"method": "PBEsol", "program": "VASP 6.6.1", "values": {"volume": 10.92, "a": 6.619, "c": 5.98}, "minus_measured": {"volume": 0.06, "a": 0.015, "c": 0.002}, "volume_above_measured_percent": 0.5}, {"method": "revPBE", "program": "our DFT code", "values": {"volume": 11.37, "a": 6.718, "c": 6.045}, "minus_measured": {"volume": 0.51, "a": 0.114, "c": 0.067}, "volume_above_measured_percent": 4.6, "vCPU_hours": 0.031, "longest_run": "Our DFT code, revPBE relaxation (12 atoms, 4×4×4 k-mesh, 8 steps): 11 s on 4 vCPUs (Intel Xeon)"}, {"method": "RPBE", "program": "our DFT code", "values": {"volume": 11.43, "a": 6.732, "c": 6.053}, "minus_measured": {"volume": 0.57, "a": 0.128, "c": 0.075}, "volume_above_measured_percent": 5.2, "vCPU_hours": 0.037, "longest_run": "Our DFT code, RPBE relaxation (12 atoms, 4×4×4 k-mesh, 8 steps): 11 s on 4 vCPUs (Intel Xeon)"}, {"method": "PBEsol, at 300 K with vibrations, on the crystal relaxed again in that", "program": "Our DFT code; the learned potential PET-OMAD; the learned potential PET-MAD; the learned potential PET-OMat", "relaxed_again_from": "r²SCAN", "calculation": "quasi-harmonic phonons", "notes": ["Learned potentials only chose its wavevectors and screened its stability."], "values": {"volume": 10.98}, "details": {"volume": "and 10.90 without them"}, "minus_measured": {"volume": 0.12}, "vCPU_hours": 4.3, "longest_run": "Our DFT code, PBEsol single point (48 atoms, 16 k-points): 51 s on 4 vCPUs (Intel Xeon)"}], "GGAs with dispersion forces": [{"method": "BEEF-vdW", "program": "VASP 6.6.1", "values": {"volume": 11.23, "a": 6.681, "c": 6.038}, "minus_measured": {"volume": 0.37, "a": 0.077, "c": 0.06}, "volume_above_measured_percent": 3.4}, {"method": "optB86b-vdW", "program": "VASP 6.6.1", "values": {"volume": 11.04, "a": 6.635, "c": 6.016}, "minus_measured": {"volume": 0.18, "a": 0.031, "c": 0.038}, "volume_above_measured_percent": 1.6}, {"method": "optB88-vdW", "program": "VASP 6.6.1", "values": {"volume": 11.11, "a": 6.648, "c": 6.031}, "minus_measured": {"volume": 0.25, "a": 0.044, "c": 0.053}, "volume_above_measured_percent": 2.2}, {"method": "PBE+D3", "program": "our DFT code", "values": {"volume": 11.02, "a": 6.634, "c": 6.006}, "minus_measured": {"volume": 0.16, "a": 0.03, "c": 0.028}, "volume_above_measured_percent": 1.4, "vCPU_hours": 0.027, "longest_run": "Our DFT code, PBE+D3 relaxation (12 atoms, 4×4×4 k-mesh, 6 steps): 6 s on 4 vCPUs (AMD EPYC)"}, {"method": "rev-vdW-DF2", "program": "VASP 6.6.1", "values": {"volume": 11.05, "a": 6.638, "c": 6.019}, "minus_measured": {"volume": 0.19, "a": 0.034, "c": 0.041}, "volume_above_measured_percent": 1.7}, {"method": "revPBE+D3", "program": "our DFT code", "values": {"volume": 11.01, "a": 6.627, "c": 6.013}, "minus_measured": {"volume": 0.15, "a": 0.023, "c": 0.035}, "volume_above_measured_percent": 1.3, "vCPU_hours": 0.029, "longest_run": "Our DFT code, revPBE+D3 relaxation (12 atoms, 4×4×4 k-mesh, 6 steps): 7 s on 4 vCPUs (Intel Xeon)"}, {"method": "rVV10", "program": "VASP 6.6.1", "values": {"volume": 11.28, "a": 6.68, "c": 6.067}, "minus_measured": {"volume": 0.42, "a": 0.076, "c": 0.089}, "volume_above_measured_percent": 3.8}, {"method": "vdW-DF-cx", "program": "VASP 6.6.1", "values": {"volume": 10.97, "a": 6.623, "c": 6.002}, "minus_measured": {"volume": 0.11, "a": 0.019, "c": 0.024}, "volume_above_measured_percent": 1.0}, {"method": "vdW-DF2", "program": "VASP 6.6.1", "values": {"volume": 11.57, "a": 6.735, "c": 6.123}, "minus_measured": {"volume": 0.71, "a": 0.131, "c": 0.145}, "volume_above_measured_percent": 6.5}, {"method": "vdW-DF3-opt2", "program": "VASP 6.6.1", "values": {"volume": 11.01, "a": 6.63, "c": 6.013}, "minus_measured": {"volume": 0.15, "a": 0.026, "c": 0.035}, "volume_above_measured_percent": 1.4}], "meta-GGAs": [{"method": "LAK", "program": "VASP 6.6.1", "values": {"volume": 11.11, "a": 6.657, "c": 6.016}, "minus_measured": {"volume": 0.25, "a": 0.053, "c": 0.038}, "volume_above_measured_percent": 2.3}, {"method": "MS2", "program": "VASP 6.6.1", "values": {"volume": 10.93, "a": 6.626, "c": 5.977}, "minus_measured": {"volume": 0.07, "a": 0.022, "c": -0.001}, "volume_above_measured_percent": 0.6}, {"method": "revTPSS", "program": "VASP 6.6.1", "values": {"volume": 11.06, "a": 6.651, "c": 6.002}, "minus_measured": {"volume": 0.2, "a": 0.047, "c": 0.024}, "volume_above_measured_percent": 1.8}, {"method": "r²SCAN", "program": "our DFT code", "values": {"volume": 10.95, "a": 6.624, "c": 5.988}, "minus_measured": {"volume": 0.09, "a": 0.02, "c": 0.01}, "volume_above_measured_percent": 0.8, "vCPU_hours": 0.039, "longest_run": "Our DFT code, r²SCAN single point (12 atoms, 4×4×4 k-mesh, spin-polarised): 7 s on 4 vCPUs (AMD EPYC)"}, {"method": "r²SCAN", "program": "VASP 6.6.1", "values": {"volume": 10.95, "a": 6.624, "c": 5.987}, "minus_measured": {"volume": 0.09, "a": 0.02, "c": 0.009}, "volume_above_measured_percent": 0.8}, {"method": "r²SCAN", "program": "ABINIT 10.8.3", "values": {"volume": 10.9, "a": 6.615, "c": 5.98}, "minus_measured": {"volume": 0.04, "a": 0.011, "c": 0.002}, "volume_above_measured_percent": 0.4}, {"method": "r²SCAN+D3", "program": "our DFT code", "values": {"volume": 10.88, "a": 6.607, "c": 5.98}, "minus_measured": {"volume": 0.02, "a": 0.003, "c": 0.002}, "volume_above_measured_percent": 0.1, "vCPU_hours": 0.047, "longest_run": "Our DFT code, r²SCAN+D3 relaxation (12 atoms, 4×4×4 k-mesh, 5 steps): 13 s on 4 vCPUs (Intel Xeon)"}, {"method": "r²SCAN+D4", "program": "our DFT code", "values": {"volume": 10.89, "a": 6.61, "c": 5.981}, "minus_measured": {"volume": 0.03, "a": 0.006, "c": 0.003}, "volume_above_measured_percent": 0.2, "vCPU_hours": 0.044, "longest_run": "Our DFT code, r²SCAN+D4 relaxation (12 atoms, 4×4×4 k-mesh, 5 steps): 14 s on 4 vCPUs (Intel Xeon)"}, {"method": "r²SCAN+rVV10", "program": "our DFT code", "values": {"volume": 10.88, "a": 6.607, "c": 5.984}, "minus_measured": {"volume": 0.02, "a": 0.003, "c": 0.006}, "volume_above_measured_percent": 0.2, "vCPU_hours": 0.062, "longest_run": "Our DFT code, r²SCAN+rVV10 relaxation (12 atoms, 4×4×4 k-mesh, 7 steps): 23 s on 4 vCPUs (Intel Xeon)"}, {"method": "SCAN", "program": "VASP 6.6.1", "values": {"volume": 10.91, "a": 6.616, "c": 5.982}, "minus_measured": {"volume": 0.05, "a": 0.012, "c": 0.004}, "volume_above_measured_percent": 0.4}, {"method": "r²SCAN, at 300 K with vibrations", "program": "Our DFT code; the learned potential PET-OMAD; the learned potential PET-MAD; the learned potential PET-OMat", "structure_from": "r²SCAN", "calculation": "quasi-harmonic phonons", "notes": ["Learned potentials only chose its wavevectors and screened its stability."], "values": {"volume": 11.02}, "details": {"volume": "and 10.95 without them"}, "minus_measured": {"volume": 0.16}, "vCPU_hours": 9.3, "longest_run": "Our DFT code, r²SCAN single point (24 atoms, 32 k-points): 74 s on 4 vCPUs (Intel Xeon)"}], "hybrid functionals": [{"method": "B3LYP", "program": "our DFT code", "values": {"volume": 11.11, "a": 6.658, "c": 6.013}, "minus_measured": {"volume": 0.25, "a": 0.054, "c": 0.035}, "volume_above_measured_percent": 2.2, "vCPU_hours": 0.55, "longest_run": "Our DFT code, B3LYP relaxation (12 atoms, 3×3×3 k-mesh, 5 steps): 79 s on 16 vCPUs (Intel Xeon)"}, {"method": "HSE06", "program": "our DFT code", "values": {"volume": 10.88, "a": 6.615, "c": 5.969}, "minus_measured": {"volume": 0.02, "a": 0.011, "c": -0.009}, "volume_above_measured_percent": 0.2, "vCPU_hours": 1.2, "longest_run": "Our DFT code, HSE06 single point with band energies (12 atoms, 45 k-points, bands at 3 k-points): 4.0 min on 16 vCPUs (Intel Xeon)"}, {"method": "HSE06", "program": "VASP 6.6.1", "values": {"volume": 10.88, "a": 6.617, "c": 5.965}, "minus_measured": {"volume": 0.02, "a": 0.013, "c": -0.013}, "volume_above_measured_percent": 0.2}, {"method": "HSE06+D3", "program": "our DFT code", "values": {"volume": 10.7, "a": 6.572, "c": 5.946}, "minus_measured": {"volume": -0.16, "a": -0.032, "c": -0.032}, "volume_above_measured_percent": -1.5, "vCPU_hours": 0.43, "longest_run": "Our DFT code, HSE06 single point with band energies (12 atoms, 45 k-points, bands at 3 k-points): 61 s on 16 vCPUs (Intel Xeon)"}, {"method": "HSEsol", "program": "our DFT code", "values": {"volume": 10.69, "a": 6.573, "c": 5.939}, "minus_measured": {"volume": -0.17, "a": -0.031, "c": -0.039}, "volume_above_measured_percent": -1.6, "vCPU_hours": 0.83, "longest_run": "Our DFT code, HSEsol relaxation (12 atoms, 3×3×3 k-mesh, 5 steps): 2.3 min on 16 vCPUs (Intel Xeon)"}, {"method": "PBE0", "program": "our DFT code", "values": {"volume": 10.88, "a": 6.613, "c": 5.97}, "minus_measured": {"volume": 0.02, "a": 0.009, "c": -0.008}, "volume_above_measured_percent": 0.1, "vCPU_hours": 0.7, "longest_run": "Our DFT code, PBE0 relaxation (12 atoms, 3×3×3 k-mesh, 5 steps): 83 s on 16 vCPUs (Intel Xeon)"}, {"method": "r²SCAN0", "program": "our DFT code", "values": {"volume": 10.76, "a": 6.587, "c": 5.954}, "minus_measured": {"volume": -0.1, "a": -0.017, "c": -0.024}, "volume_above_measured_percent": -0.9, "vCPU_hours": 0.28, "longest_run": "Our DFT code, r²SCAN0 relaxation (12 atoms, 3×3×3 k-mesh, 6 steps): 31 s on 16 vCPUs (Intel Xeon)"}, {"method": "r²SCANh", "program": "our DFT code", "values": {"volume": 10.87, "a": 6.608, "c": 5.975}, "minus_measured": {"volume": 0.01, "a": 0.004, "c": -0.003}, "volume_above_measured_percent": 0.1, "vCPU_hours": 0.63, "longest_run": "Our DFT code, r²SCANh single point with band energies (12 atoms, 45 k-points, bands at 3 k-points): 75 s on 16 vCPUs (Intel Xeon)"}], "quantum Monte Carlo and coupled clusters": [{"method": "AFQMC", "program": "Our DFT code; VASP 6.6.1", "structure_from": "r²SCAN", "calculation": "AFQMC on the volume", "qualified_as": {"volume": "in a supercell of 12 atoms, carried to the infinite crystal by the RPA"}, "uncertainty_of_the_calculation": {"volume": 0.12}, "notes": ["Our DFT code calculated the energy by auxiliary-field quantum Monte Carlo (AFQMC) at 9.91, 10.95 and 12.10 Å³ per atom, in a supercell of 12 atoms at one k-point, with a basis made from PBEsol's orbitals. VASP carried it to the infinite crystal by the random-phase approximation (RPA) on Hartree–Fock orbitals. The cell's shape changes as it does under a slight pressure in r²SCAN. At each volume, r²SCAN relaxed the atoms."], "values": {"volume": 10.85}, "minus_measured": {"volume": -0.01}}]}, "without_a_value": [{"methods": ["AM05 in VASP"], "why": "It gave no result. The electrons did not reach self-consistency."}, {"methods": ["r²SCAN-L in VASP"], "why": "Our set-up doesn't run it."}, {"methods": ["OFR2 in VASP"], "why": "Our set-up doesn't run it."}]}